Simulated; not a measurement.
{"formula": "CuBr", "space_group": "F-43m", "property": "cell", "units": {"volume": "Å³ per atom", "a": "Å"}, "notes": ["The measured volume is a single paper's, mostly at room temperature, and other papers' can differ from it by 1 or 2%.", "A calculated cell leaves out zero-point and thermal expansion, unless its method names them.", "The starting structure is a measured one from the Crystallography Open Database, with 2 atoms in the primitive cell.", "A method without structure_from relaxed the crystal itself. Its time sums all of its runs on this crystal, with any search of magnetic orders. A method with structure_from starts from that ground state, whose runs its time leaves out, and so does one with relaxed_again_from, which then relaxes the crystal by its own method. Runs on elements and free atoms, which many crystals share, are mostly left out too. Machines differ, so like runs' times can differ severalfold. K-points are counted before symmetry."], "measured": [{"quantity": "volume", "value": 23.09, "conditions": "at an unlisted temperature", "source": "Hull and Keen, Physical Review B, 1994; COD 9013929"}, {"quantity": "a", "value": 5.695, "conditions": "at an unlisted temperature", "source": "Hull and Keen, Physical Review B, 1994; COD 9013929"}], "calculated": {"the local density approximation": [{"method": "LDA", "program": "our DFT code", "values": {"volume": 20.83, "a": 5.503}, "minus_measured": {"volume": -2.26, "a": -0.192}, "volume_above_measured_percent": -9.8, "vCPU_hours": 0.034, "longest_run": "Our DFT code, LDA single point (4 atoms, 256 k-points, spin-polarised, light settings): 8 s on 4 vCPUs (Intel Xeon)"}], "GGAs": [{"method": "AM05", "program": "VASP 6.6.1", "values": {"volume": 22.13, "a": 5.615}, "minus_measured": {"volume": -0.96, "a": -0.08}, "volume_above_measured_percent": -4.1}, {"method": "BLYP", "program": "our DFT code", "values": {"volume": 25.31, "a": 5.872}, "minus_measured": {"volume": 2.22, "a": 0.177}, "volume_above_measured_percent": 9.6, "vCPU_hours": 0.026, "longest_run": "Our DFT code, BLYP single point with band energies (2 atoms, 432 k-points, bands at 2 k-points): 6 s on 4 vCPUs (Intel Xeon)"}, {"method": "PBE", "program": "VASP 6.6.1", "values": {"volume": 23.44, "a": 5.724}, "minus_measured": {"volume": 0.35, "a": 0.029}, "volume_above_measured_percent": 1.5}, {"method": "PBE", "program": "our DFT code", "values": {"volume": 23.42, "a": 5.722}, "minus_measured": {"volume": 0.33, "a": 0.027}, "volume_above_measured_percent": 1.4, "vCPU_hours": 0.036, "longest_run": "Our DFT code, PBE relaxation (2 atoms, 432 k-points, 5 steps): 13 s on 4 vCPUs (Intel Xeon)"}, {"method": "PBEsol", "program": "our DFT code", "values": {"volume": 21.78, "a": 5.585}, "minus_measured": {"volume": -1.31, "a": -0.11}, "volume_above_measured_percent": -5.7, "vCPU_hours": 0.028, "longest_run": "Our DFT code, PBEsol single point with band energies (2 atoms, 8×8×8 k-mesh, bands at 2 k-points): 6 s on 4 vCPUs (Intel Xeon)"}, {"method": "PBEsol", "program": "VASP 6.6.1", "values": {"volume": 21.81, "a": 5.588}, "minus_measured": {"volume": -1.28, "a": -0.107}, "volume_above_measured_percent": -5.5}, {"method": "revPBE", "program": "our DFT code", "values": {"volume": 24.47, "a": 5.807}, "minus_measured": {"volume": 1.38, "a": 0.112}, "volume_above_measured_percent": 6.0, "vCPU_hours": 0.019, "longest_run": "Our DFT code, revPBE relaxation (2 atoms, 432 k-points, 5 steps): 4 s on 4 vCPUs (Intel Xeon)"}, {"method": "RPBE", "program": "our DFT code", "values": {"volume": 24.91, "a": 5.841}, "minus_measured": {"volume": 1.82, "a": 0.146}, "volume_above_measured_percent": 7.9, "vCPU_hours": 0.02, "longest_run": "Our DFT code, RPBE relaxation (2 atoms, 432 k-points, 6 steps): 5 s on 4 vCPUs (Intel Xeon)"}, {"method": "PBEsol, at 300 K with vibrations, on the crystal relaxed again in that", "program": "Our DFT code; the learned potential PET-OMAD; the learned potential PET-MAD; the learned potential PET-OMat", "relaxed_again_from": "r²SCAN", "calculation": "quasi-harmonic phonons", "notes": ["Learned potentials only chose its wavevectors and screened its stability."], "values": {"volume": 22.03}, "details": {"volume": "and 21.78 without them"}, "minus_measured": {"volume": -1.06}, "vCPU_hours": 4.9, "longest_run": "Our DFT code, PBEsol single point (12 atoms, 6×6×6 k-mesh): 66 s on 16 vCPUs (Intel Xeon)"}], "GGAs with dispersion forces": [{"method": "BEEF-vdW", "program": "VASP 6.6.1", "values": {"volume": 24.51, "a": 5.81}, "minus_measured": {"volume": 1.42, "a": 0.115}, "volume_above_measured_percent": 6.2}, {"method": "optB86b-vdW", "program": "VASP 6.6.1", "values": {"volume": 22.71, "a": 5.664}, "minus_measured": {"volume": -0.38, "a": -0.031}, "volume_above_measured_percent": -1.6}, {"method": "optB88-vdW", "program": "VASP 6.6.1", "values": {"volume": 23.26, "a": 5.709}, "minus_measured": {"volume": 0.17, "a": 0.014}, "volume_above_measured_percent": 0.8}, {"method": "PBE+D3", "program": "our DFT code", "values": {"volume": 22.26, "a": 5.626}, "minus_measured": {"volume": -0.83, "a": -0.069}, "volume_above_measured_percent": -3.6, "vCPU_hours": 0.038, "longest_run": "Our DFT code, PBE+D3 single point (4 atoms, 256 k-points, spin-polarised, light settings): 8 s on 4 vCPUs (Intel Xeon)"}, {"method": "rev-vdW-DF2", "program": "VASP 6.6.1", "values": {"volume": 22.86, "a": 5.676}, "minus_measured": {"volume": -0.23, "a": -0.019}, "volume_above_measured_percent": -1.0}, {"method": "revPBE+D3", "program": "our DFT code", "values": {"volume": 21.96, "a": 5.6}, "minus_measured": {"volume": -1.13, "a": -0.095}, "volume_above_measured_percent": -4.9, "vCPU_hours": 0.027, "longest_run": "Our DFT code, revPBE+D3 single point (4 atoms, 256 k-points, spin-polarised, light settings): 8 s on 4 vCPUs (Intel Xeon)"}, {"method": "rVV10", "program": "VASP 6.6.1", "values": {"volume": 23.64, "a": 5.74}, "minus_measured": {"volume": 0.55, "a": 0.045}, "volume_above_measured_percent": 2.4}, {"method": "vdW-DF-cx", "program": "VASP 6.6.1", "values": {"volume": 22.27, "a": 5.627}, "minus_measured": {"volume": -0.82, "a": -0.068}, "volume_above_measured_percent": -3.6}, {"method": "vdW-DF2", "program": "VASP 6.6.1", "values": {"volume": 26.12, "a": 5.934}, "minus_measured": {"volume": 3.03, "a": 0.239}, "volume_above_measured_percent": 13.1}, {"method": "vdW-DF3-opt2", "program": "VASP 6.6.1", "values": {"volume": 22.67, "a": 5.661}, "minus_measured": {"volume": -0.42, "a": -0.034}, "volume_above_measured_percent": -1.8}], "meta-GGAs": [{"method": "LAK", "program": "VASP 6.6.1", "values": {"volume": 24.13, "a": 5.779}, "minus_measured": {"volume": 1.04, "a": 0.084}, "volume_above_measured_percent": 4.5}, {"method": "MS2", "program": "VASP 6.6.1", "values": {"volume": 22.45, "a": 5.642}, "minus_measured": {"volume": -0.64, "a": -0.053}, "volume_above_measured_percent": -2.8}, {"method": "OFR2", "program": "VASP 6.6.1", "values": {"volume": 21.8, "a": 5.587}, "minus_measured": {"volume": -1.29, "a": -0.108}, "volume_above_measured_percent": -5.6}, {"method": "revTPSS", "program": "VASP 6.6.1", "values": {"volume": 22.55, "a": 5.651}, "minus_measured": {"volume": -0.54, "a": -0.044}, "volume_above_measured_percent": -2.3}, {"method": "r²SCAN", "program": "our DFT code", "values": {"volume": 22.61, "a": 5.656}, "minus_measured": {"volume": -0.48, "a": -0.039}, "volume_above_measured_percent": -2.1, "vCPU_hours": 0.041, "longest_run": "Our DFT code, r²SCAN single point (4 atoms, 256 k-points, spin-polarised, light settings): 14 s on 4 vCPUs (Intel Xeon)"}, {"method": "r²SCAN", "program": "VASP 6.6.1", "values": {"volume": 22.55, "a": 5.651}, "minus_measured": {"volume": -0.54, "a": -0.044}, "volume_above_measured_percent": -2.3}, {"method": "r²SCAN", "program": "ABINIT 10.8.3", "values": {"volume": 22.64, "a": 5.658}, "minus_measured": {"volume": -0.45, "a": -0.037}, "volume_above_measured_percent": -1.9}, {"method": "r²SCAN+D3", "program": "our DFT code", "values": {"volume": 22.15, "a": 5.617}, "minus_measured": {"volume": -0.94, "a": -0.078}, "volume_above_measured_percent": -4.1, "vCPU_hours": 0.056, "longest_run": "Our DFT code, r²SCAN+D3 single point (4 atoms, 256 k-points, spin-polarised, light settings): 15 s on 4 vCPUs (Intel Xeon)"}, {"method": "r²SCAN+D4", "program": "our DFT code", "values": {"volume": 22.27, "a": 5.627}, "minus_measured": {"volume": -0.82, "a": -0.068}, "volume_above_measured_percent": -3.5, "vCPU_hours": 0.039, "longest_run": "Our DFT code, r²SCAN+D4 single point with band energies (2 atoms, 8×8×8 k-mesh, bands at 108 k-points): 10 s on 4 vCPUs (Intel Xeon)"}, {"method": "r²SCAN+rVV10", "program": "our DFT code", "values": {"volume": 22.16, "a": 5.617}, "minus_measured": {"volume": -0.93, "a": -0.078}, "volume_above_measured_percent": -4.0, "vCPU_hours": 0.058, "longest_run": "Our DFT code, r²SCAN+rVV10 single point with band energies (2 atoms, 8×8×8 k-mesh, bands at 2 k-points): 13 s on 4 vCPUs (Intel Xeon)"}, {"method": "r²SCAN-L", "program": "VASP 6.6.1", "values": {"volume": 22.84, "a": 5.674}, "minus_measured": {"volume": -0.25, "a": -0.021}, "volume_above_measured_percent": -1.1}, {"method": "SCAN", "program": "VASP 6.6.1", "values": {"volume": 22.43, "a": 5.641}, "minus_measured": {"volume": -0.66, "a": -0.054}, "volume_above_measured_percent": -2.8}, {"method": "r²SCAN, at 300 K with vibrations", "program": "Our DFT code; the learned potential PET-OMAD; the learned potential PET-MAD; the learned potential PET-OMat", "structure_from": "r²SCAN", "calculation": "quasi-harmonic phonons", "notes": ["Learned potentials only chose its wavevectors and screened its stability."], "values": {"volume": 22.92}, "details": {"volume": "and 22.61 without them"}, "minus_measured": {"volume": -0.17}, "vCPU_hours": 8.8, "longest_run": "Our DFT code, r²SCAN single point (12 atoms, 216 k-points): 1.8 min on 16 vCPUs (Intel Xeon)"}], "hybrid functionals": [{"method": "B3LYP", "program": "our DFT code", "values": {"volume": 24.95, "a": 5.844}, "minus_measured": {"volume": 1.86, "a": 0.149}, "volume_above_measured_percent": 8.1, "vCPU_hours": 0.54, "longest_run": "Our DFT code, B3LYP single point (2 atoms, 6×6×6 k-mesh, spin-polarised): 46 s on 16 vCPUs (Intel Xeon)"}, {"method": "HSE06", "program": "our DFT code", "values": {"volume": 23.53, "a": 5.731}, "minus_measured": {"volume": 0.44, "a": 0.036}, "volume_above_measured_percent": 1.9, "vCPU_hours": 0.3, "longest_run": "Our DFT code, HSE06 relaxation (2 atoms, 6×6×6 k-mesh, 4 steps): 16 s on 16 vCPUs (Intel Xeon)"}, {"method": "HSE06+D3", "program": "our DFT code", "values": {"volume": 22.2, "a": 5.621}, "minus_measured": {"volume": -0.89, "a": -0.074}, "volume_above_measured_percent": -3.8, "vCPU_hours": 0.4, "longest_run": "Our DFT code, HSE06+D3 single point (2 atoms, 6×6×6 k-mesh, spin-polarised): 29 s on 16 vCPUs (Intel Xeon)"}, {"method": "HSEsol", "program": "our DFT code", "values": {"volume": 22.29, "a": 5.629}, "minus_measured": {"volume": -0.8, "a": -0.066}, "volume_above_measured_percent": -3.5, "vCPU_hours": 0.59, "longest_run": "Our DFT code, HSEsol relaxation (2 atoms, 6×6×6 k-mesh, 4 steps): 78 s on 16 vCPUs (Intel Xeon)"}, {"method": "PBE0", "program": "our DFT code", "values": {"volume": 23.46, "a": 5.726}, "minus_measured": {"volume": 0.37, "a": 0.031}, "volume_above_measured_percent": 1.6, "vCPU_hours": 0.34, "longest_run": "Our DFT code, PBE0 relaxation (2 atoms, 6×6×6 k-mesh, 4 steps): 18 s on 16 vCPUs (Intel Xeon)"}, {"method": "r²SCAN0", "program": "our DFT code", "values": {"volume": 23.05, "a": 5.692}, "minus_measured": {"volume": -0.04, "a": -0.003}, "volume_above_measured_percent": -0.2, "vCPU_hours": 0.82, "longest_run": "Our DFT code, r²SCAN0 relaxation (2 atoms, 6×6×6 k-mesh, 4 steps): 2.4 min on 16 vCPUs (Intel Xeon)"}, {"method": "r²SCANh", "program": "our DFT code", "values": {"volume": 22.79, "a": 5.67}, "minus_measured": {"volume": -0.3, "a": -0.025}, "volume_above_measured_percent": -1.3, "vCPU_hours": 0.26, "longest_run": "Our DFT code, r²SCAN single point (4 atoms, 256 k-points, spin-polarised, light settings): 14 s on 4 vCPUs (Intel Xeon)"}], "quantum Monte Carlo and coupled clusters": [{"method": "AFQMC", "program": "Our DFT code; VASP 6.6.1", "structure_from": "r²SCAN", "calculation": "AFQMC on the volume", "qualified_as": {"volume": "in a supercell of 8 atoms, carried to the infinite crystal by the RPA"}, "uncertainty_of_the_calculation": {"volume": 0.48}, "notes": ["Our DFT code calculated the energy by auxiliary-field quantum Monte Carlo (AFQMC) at 20.46, 22.61 and 24.99 Å³ per atom, in a supercell of 8 atoms at one k-point, with a basis made from PBEsol's orbitals. VASP carried it to the infinite crystal by the random-phase approximation (RPA) on Hartree–Fock orbitals."], "values": {"volume": 22.91}, "minus_measured": {"volume": -0.18}}]}}